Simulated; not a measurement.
{"formula": "RuSb2", "space_group": "Pnnm", "property": "cell", "units": {"volume": "Å³ per atom", "a": "Å", "b": "Å", "c": "Å"}, "notes": ["The measured volume is a single paper's, mostly at room temperature, and other papers' can differ from it by 1 or 2%.", "A calculated cell leaves out zero-point and thermal expansion, unless its method names them.", "The starting structure is a measured one from the Crystallography Open Database, with 6 atoms in the primitive cell.", "A method without structure_from relaxed the crystal itself. Its time sums all of its runs on this crystal, with any search of magnetic orders. A method with structure_from starts from that ground state, whose runs its time leaves out, and so does one with relaxed_again_from, which then relaxes the crystal by its own method. Runs on elements and free atoms, which many crystals share, are mostly left out too. Machines differ, so like runs' times can differ severalfold. K-points are counted before symmetry."], "measured": [{"quantity": "volume", "value": 21.04, "conditions": "at an unlisted temperature", "source": "Acta Chemica Scandinavica A 31, 253, 1977; COD 9009915"}, {"quantity": "a", "value": 5.951, "conditions": "at an unlisted temperature", "source": "Acta Chemica Scandinavica A 31, 253, 1977; COD 9009915"}, {"quantity": "b", "value": 6.674, "conditions": "at an unlisted temperature", "source": "Acta Chemica Scandinavica A 31, 253, 1977; COD 9009915"}, {"quantity": "c", "value": 3.179, "conditions": "at an unlisted temperature", "source": "Acta Chemica Scandinavica A 31, 253, 1977; COD 9009915"}], "calculated": {"the local density approximation": [{"method": "LDA", "program": "our DFT code", "values": {"volume": 20.62, "a": 5.916, "b": 6.621, "c": 3.158}, "minus_measured": {"volume": -0.42, "a": -0.035, "b": -0.053, "c": -0.021}, "volume_above_measured_percent": -2.0, "vCPU_hours": 0.2, "longest_run": "Our DFT code, LDA single point with band energies (6 atoms, 360 k-points, bands at 294 k-points): 25 s on 4 vCPUs (Intel Xeon)"}], "GGAs": [{"method": "AM05", "program": "VASP 6.6.1", "values": {"volume": 20.91, "a": 5.954, "b": 6.655, "c": 3.167}, "minus_measured": {"volume": -0.13, "a": 0.003, "b": -0.019, "c": -0.012}, "volume_above_measured_percent": -0.6}, {"method": "BLYP", "program": "our DFT code", "values": {"volume": 23.33, "a": 6.105, "b": 6.878, "c": 3.334}, "minus_measured": {"volume": 2.29, "a": 0.154, "b": 0.204, "c": 0.155}, "volume_above_measured_percent": 10.9, "vCPU_hours": 0.13, "longest_run": "Our DFT code, BLYP relaxation (6 atoms, 160 k-points, 7 steps): 33 s on 4 vCPUs (Intel Xeon)"}, {"method": "PBE", "program": "VASP 6.6.1", "values": {"volume": 21.87, "a": 6.026, "b": 6.749, "c": 3.226}, "minus_measured": {"volume": 0.83, "a": 0.075, "b": 0.075, "c": 0.047}, "volume_above_measured_percent": 3.9}, {"method": "PBE", "program": "our DFT code", "values": {"volume": 21.85, "a": 6.023, "b": 6.748, "c": 3.226}, "minus_measured": {"volume": 0.81, "a": 0.072, "b": 0.074, "c": 0.047}, "volume_above_measured_percent": 3.8, "vCPU_hours": 0.17, "longest_run": "Our DFT code, PBE relaxation (6 atoms, 160 k-points, 7 steps): 19 s on 4 vCPUs (AMD EPYC)"}, {"method": "PBEsol", "program": "our DFT code", "values": {"volume": 21.01, "a": 5.956, "b": 6.664, "c": 3.176}, "minus_measured": {"volume": -0.03, "a": 0.005, "b": -0.01, "c": -0.003}, "volume_above_measured_percent": -0.2, "vCPU_hours": 0.24, "longest_run": "Our DFT code, PBEsol single point with band energies (6 atoms, 360 k-points, bands at 970 k-points): 26 s on 16 vCPUs (Intel Xeon)"}, {"method": "PBEsol", "program": "VASP 6.6.1", "values": {"volume": 21.03, "a": 5.959, "b": 6.666, "c": 3.176}, "minus_measured": {"volume": -0.01, "a": 0.008, "b": -0.008, "c": -0.003}, "volume_above_measured_percent": -0.1}, {"method": "revPBE", "program": "our DFT code", "values": {"volume": 22.14, "a": 6.047, "b": 6.777, "c": 3.242}, "minus_measured": {"volume": 1.1, "a": 0.096, "b": 0.103, "c": 0.063}, "volume_above_measured_percent": 5.2, "vCPU_hours": 0.13, "longest_run": "Our DFT code, revPBE relaxation (6 atoms, 160 k-points, 7 steps): 19 s on 4 vCPUs (AMD EPYC)"}, {"method": "RPBE", "program": "our DFT code", "values": {"volume": 22.26, "a": 6.057, "b": 6.789, "c": 3.249}, "minus_measured": {"volume": 1.22, "a": 0.106, "b": 0.115, "c": 0.07}, "volume_above_measured_percent": 5.8, "vCPU_hours": 0.2, "longest_run": "Our DFT code, RPBE single point with band energies (6 atoms, 168 k-points, bands at 896 k-points): 25 s on 16 vCPUs (Intel Xeon)"}], "GGAs with dispersion forces": [{"method": "BEEF-vdW", "program": "VASP 6.6.1", "values": {"volume": 22.25, "a": 6.054, "b": 6.797, "c": 3.244}, "minus_measured": {"volume": 1.21, "a": 0.103, "b": 0.123, "c": 0.065}, "volume_above_measured_percent": 5.7}, {"method": "optB86b-vdW", "program": "VASP 6.6.1", "values": {"volume": 21.51, "a": 5.989, "b": 6.718, "c": 3.207}, "minus_measured": {"volume": 0.47, "a": 0.038, "b": 0.044, "c": 0.028}, "volume_above_measured_percent": 2.2}, {"method": "optB88-vdW", "program": "VASP 6.6.1", "values": {"volume": 22.01, "a": 6.019, "b": 6.764, "c": 3.243}, "minus_measured": {"volume": 0.97, "a": 0.068, "b": 0.09, "c": 0.064}, "volume_above_measured_percent": 4.6}, {"method": "PBE+D3", "program": "our DFT code", "values": {"volume": 21.09, "a": 5.967, "b": 6.679, "c": 3.176}, "minus_measured": {"volume": 0.05, "a": 0.016, "b": 0.005, "c": -0.003}, "volume_above_measured_percent": 0.2, "vCPU_hours": 0.13, "longest_run": "Our DFT code, PBE+D3 relaxation (6 atoms, 160 k-points, 6 steps): 16 s on 4 vCPUs (AMD EPYC)"}, {"method": "rev-vdW-DF2", "program": "VASP 6.6.1", "values": {"volume": 21.6, "a": 5.995, "b": 6.726, "c": 3.213}, "minus_measured": {"volume": 0.56, "a": 0.044, "b": 0.052, "c": 0.034}, "volume_above_measured_percent": 2.6}, {"method": "revPBE+D3", "program": "our DFT code", "values": {"volume": 20.72, "a": 5.941, "b": 6.647, "c": 3.148}, "minus_measured": {"volume": -0.32, "a": -0.01, "b": -0.027, "c": -0.031}, "volume_above_measured_percent": -1.5, "vCPU_hours": 0.16, "longest_run": "Our DFT code, revPBE+D3 relaxation (6 atoms, 160 k-points, 9 steps): 28 s on 4 vCPUs (AMD EPYC)"}, {"method": "rVV10", "program": "VASP 6.6.1", "values": {"volume": 22.63, "a": 6.078, "b": 6.832, "c": 3.27}, "minus_measured": {"volume": 1.59, "a": 0.127, "b": 0.158, "c": 0.091}, "volume_above_measured_percent": 7.5}, {"method": "vdW-DF-cx", "program": "VASP 6.6.1", "values": {"volume": 21.19, "a": 5.971, "b": 6.684, "c": 3.185}, "minus_measured": {"volume": 0.15, "a": 0.02, "b": 0.01, "c": 0.006}, "volume_above_measured_percent": 0.7}, {"method": "vdW-DF2", "program": "VASP 6.6.1", "values": {"volume": 24.34, "a": 6.185, "b": 6.984, "c": 3.381}, "minus_measured": {"volume": 3.3, "a": 0.234, "b": 0.31, "c": 0.202}, "volume_above_measured_percent": 15.7}, {"method": "vdW-DF3-opt2", "program": "VASP 6.6.1", "values": {"volume": 21.53, "a": 5.989, "b": 6.72, "c": 3.21}, "minus_measured": {"volume": 0.49, "a": 0.038, "b": 0.046, "c": 0.031}, "volume_above_measured_percent": 2.3}], "meta-GGAs": [{"method": "LAK", "program": "VASP 6.6.1", "values": {"volume": 22.69, "a": 6.079, "b": 6.837, "c": 3.275}, "minus_measured": {"volume": 1.65, "a": 0.128, "b": 0.163, "c": 0.096}, "volume_above_measured_percent": 7.8}, {"method": "MS2", "program": "VASP 6.6.1", "values": {"volume": 21.16, "a": 5.973, "b": 6.701, "c": 3.173}, "minus_measured": {"volume": 0.12, "a": 0.022, "b": 0.027, "c": -0.006}, "volume_above_measured_percent": 0.6}, {"method": "OFR2", "program": "VASP 6.6.1", "values": {"volume": 21.15, "a": 5.953, "b": 6.676, "c": 3.193}, "minus_measured": {"volume": 0.11, "a": 0.002, "b": 0.002, "c": 0.014}, "volume_above_measured_percent": 0.5}, {"method": "revTPSS", "program": "VASP 6.6.1", "values": {"volume": 20.99, "a": 5.968, "b": 6.679, "c": 3.16}, "minus_measured": {"volume": -0.05, "a": 0.017, "b": 0.005, "c": -0.019}, "volume_above_measured_percent": -0.2}, {"method": "r²SCAN", "program": "our DFT code", "values": {"volume": 21.5, "a": 5.979, "b": 6.714, "c": 3.214}, "minus_measured": {"volume": 0.46, "a": 0.028, "b": 0.04, "c": 0.035}, "volume_above_measured_percent": 2.2, "vCPU_hours": 0.089, "longest_run": "Our DFT code, r²SCAN relaxation (6 atoms, 160 k-points, 6 steps): 28 s on 4 vCPUs (AMD EPYC)"}, {"method": "r²SCAN", "program": "VASP 6.6.1", "values": {"volume": 21.54, "a": 5.982, "b": 6.716, "c": 3.217}, "minus_measured": {"volume": 0.5, "a": 0.031, "b": 0.042, "c": 0.038}, "volume_above_measured_percent": 2.4}, {"method": "r²SCAN", "program": "ABINIT 10.8.3", "values": {"volume": 21.55, "a": 5.982, "b": 6.719, "c": 3.217}, "minus_measured": {"volume": 0.51, "a": 0.031, "b": 0.045, "c": 0.038}, "volume_above_measured_percent": 2.4}, {"method": "r²SCAN+D3", "program": "our DFT code", "values": {"volume": 21.16, "a": 5.955, "b": 6.683, "c": 3.19}, "minus_measured": {"volume": 0.12, "a": 0.004, "b": 0.009, "c": 0.011}, "volume_above_measured_percent": 0.5, "vCPU_hours": 0.097, "longest_run": "Our DFT code, r²SCAN+D3 relaxation (6 atoms, 160 k-points, 6 steps): 27 s on 4 vCPUs (AMD EPYC)"}, {"method": "r²SCAN+D4", "program": "our DFT code", "values": {"volume": 21.28, "a": 5.963, "b": 6.694, "c": 3.199}, "minus_measured": {"volume": 0.24, "a": 0.012, "b": 0.02, "c": 0.02}, "volume_above_measured_percent": 1.1, "vCPU_hours": 0.12, "longest_run": "Our DFT code, r²SCAN+D4 relaxation (6 atoms, 160 k-points, 6 steps): 55 s on 4 vCPUs (Intel Xeon)"}, {"method": "r²SCAN+rVV10", "program": "our DFT code", "values": {"volume": 21.27, "a": 5.964, "b": 6.693, "c": 3.197}, "minus_measured": {"volume": 0.23, "a": 0.013, "b": 0.019, "c": 0.018}, "volume_above_measured_percent": 1.1, "vCPU_hours": 0.13, "longest_run": "Our DFT code, r²SCAN+rVV10 relaxation (6 atoms, 160 k-points, 6 steps): 42 s on 4 vCPUs (AMD EPYC)"}, {"method": "r²SCAN-L", "program": "VASP 6.6.1", "values": {"volume": 21.85, "a": 6.006, "b": 6.752, "c": 3.233}, "minus_measured": {"volume": 0.81, "a": 0.055, "b": 0.078, "c": 0.054}, "volume_above_measured_percent": 3.9}, {"method": "SCAN", "program": "VASP 6.6.1", "values": {"volume": 21.18, "a": 5.943, "b": 6.674, "c": 3.203}, "minus_measured": {"volume": 0.14, "a": -0.008, "b": 0.0, "c": 0.024}, "volume_above_measured_percent": 0.6}], "hybrid functionals": [{"method": "B3LYP", "program": "our DFT code", "values": {"volume": 22.26, "a": 6.019, "b": 6.796, "c": 3.266}, "minus_measured": {"volume": 1.22, "a": 0.068, "b": 0.122, "c": 0.087}, "volume_above_measured_percent": 5.8, "vCPU_hours": 1.7, "longest_run": "Our DFT code, B3LYP relaxation (6 atoms, 72 k-points, 6 steps): 96 s on 16 vCPUs (AMD EPYC)"}, {"method": "HSE06", "program": "our DFT code", "values": {"volume": 21.02, "a": 5.941, "b": 6.677, "c": 3.178}, "minus_measured": {"volume": -0.02, "a": -0.01, "b": 0.003, "c": -0.001}, "volume_above_measured_percent": -0.1, "vCPU_hours": 2.5, "longest_run": "Our DFT code, HSE06 relaxation (6 atoms, 72 k-points, 6 steps): 2.8 min on 16 vCPUs (AMD EPYC)"}, {"method": "HSE06", "program": "VASP 6.6.1", "values": {"volume": 21.02, "a": 5.938, "b": 6.677, "c": 3.18}, "minus_measured": {"volume": -0.02, "a": -0.013, "b": 0.003, "c": 0.001}, "volume_above_measured_percent": -0.1}, {"method": "HSE06+D3", "program": "our DFT code", "values": {"volume": 20.13, "a": 5.875, "b": 6.592, "c": 3.119}, "minus_measured": {"volume": -0.91, "a": -0.076, "b": -0.082, "c": -0.06}, "volume_above_measured_percent": -4.3, "vCPU_hours": 4.1, "longest_run": "Our DFT code, HSE06 single point with band energies (6 atoms, 162 k-points, bands at 8 k-points): 4.0 min on 16 vCPUs (Intel Xeon)"}, {"method": "HSEsol", "program": "our DFT code", "values": {"volume": 20.55, "a": 5.903, "b": 6.629, "c": 3.151}, "minus_measured": {"volume": -0.49, "a": -0.048, "b": -0.045, "c": -0.028}, "volume_above_measured_percent": -2.3, "vCPU_hours": 3.4, "longest_run": "Our DFT code, HSEsol relaxation (6 atoms, 72 k-points, 7 steps): 2.9 min on 16 vCPUs (Intel Xeon)"}, {"method": "PBE0", "program": "our DFT code", "values": {"volume": 21.0, "a": 5.94, "b": 6.677, "c": 3.178}, "minus_measured": {"volume": -0.04, "a": -0.011, "b": 0.003, "c": -0.001}, "volume_above_measured_percent": -0.2, "vCPU_hours": 1.5, "longest_run": "Our DFT code, PBE0 relaxation (6 atoms, 72 k-points, 6 steps): 92 s on 16 vCPUs (AMD EPYC)"}, {"method": "r²SCAN0", "program": "our DFT code", "values": {"volume": 20.88, "a": 5.916, "b": 6.663, "c": 3.179}, "minus_measured": {"volume": -0.16, "a": -0.035, "b": -0.011, "c": 0.0}, "volume_above_measured_percent": -0.8, "vCPU_hours": 1.9, "longest_run": "Our DFT code, r²SCAN0 relaxation (6 atoms, 72 k-points, 6 steps): 2.0 min on 16 vCPUs (AMD EPYC)"}, {"method": "r²SCANh", "program": "our DFT code", "values": {"volume": 21.24, "a": 5.953, "b": 6.693, "c": 3.198}, "minus_measured": {"volume": 0.2, "a": 0.002, "b": 0.019, "c": 0.019}, "volume_above_measured_percent": 0.9, "vCPU_hours": 1.7, "longest_run": "Our DFT code, r²SCANh relaxation (6 atoms, 72 k-points, 6 steps): 2.2 min on 16 vCPUs (AMD EPYC)"}]}}